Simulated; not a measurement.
{"formula": "HfB2", "space_group": "P6/mmm", "property": "thermal expansion", "units": {"linear thermal expansion along c": "10⁻⁶/K", "linear thermal expansion in the basal plane": "10⁻⁶/K"}, "notes": ["The starting structure is a measured one from the Crystallography Open Database, with 3 atoms in the primitive cell.", "A method without structure_from relaxed the crystal itself. Its time sums all of its runs on this crystal, with any search of magnetic orders. A method with structure_from starts from that ground state, whose runs its time leaves out, and so does one with relaxed_again_from, which then relaxes the crystal by its own method. Runs on elements and free atoms, which many crystals share, are mostly left out too. Machines differ, so like runs' times can differ severalfold. K-points are counted before symmetry."], "notes_on_several_methods": [{"methods": "all", "note": "This first-order formula was chosen here over the full quasi-harmonic one because it matched measured expansions better, and this crystal may have been among those compared."}], "measured": [{"quantity": "linear thermal expansion along c", "value": 6, "conditions": "along c, at 300 K, by x-ray diffraction, on a powder", "source": "Lonnberg, Journal of the Less-Common Metals, 1988"}, {"quantity": "linear thermal expansion in the basal plane", "value": 5.2, "conditions": "in the basal plane, at 300 K, by x-ray diffraction, on a powder", "source": "Lonnberg, Journal of the Less-Common Metals, 1988"}], "calculated": {"learned potentials": [{"method": "PET-MAD, quasi-harmonic to first order, on a structure that the potential relaxed and DFT didn't, at 300 K", "program": "the learned potential PET-MAD", "relaxed_again_from": "r²SCAN", "calculation": "quasi-harmonic phonons in a learned potential", "values": {"linear thermal expansion along c": 12.8, "linear thermal expansion in the basal plane": 9.75}, "minus_measured": {"linear thermal expansion along c": 6.8, "linear thermal expansion in the basal plane": 4.55}, "vCPU_hours": 0.086, "longest_run": "The learned potential PET-MAD, relaxation, and quasi-harmonic phonons in supercells (3-atom unit cell): 63 s on 4 vCPUs (AMD EPYC)", "notes_on_the_results": {"notes": ["The axes are those of its cell in P6/mmm, with a = 3.12 and c = 3.48 Å. The values along them are very unsure: the length of our pulls alone can part two equivalent directions by 10 × 10⁻⁶/K, as it did when hcp Zr was treated as orthorhombic. It leaves out electrons, spins, defects, melting and other changes of phase, and any anharmonicity beyond the modes' shift with strain."]}}, {"method": "PET-OMAD, quasi-harmonic to first order, on a structure that the potential relaxed and DFT didn't, at 300 K", "program": "the learned potential PET-OMAD", "relaxed_again_from": "r²SCAN", "calculation": "quasi-harmonic phonons in a learned potential", "values": {"linear thermal expansion along c": 8.66, "linear thermal expansion in the basal plane": 3.71}, "minus_measured": {"linear thermal expansion along c": 2.66, "linear thermal expansion in the basal plane": -1.49}, "vCPU_hours": 0.06, "longest_run": "The learned potential PET-OMAD, relaxation, and quasi-harmonic phonons in supercells (3-atom unit cell): 46 s on 4 vCPUs (AMD EPYC)", "notes_on_the_results": {"notes": ["The axes are those of its cell in P6/mmm, with a = 3.13 and c = 3.46 Å. The values along them are very unsure: the length of our pulls alone can part two equivalent directions by 10 × 10⁻⁶/K, as it did when hcp Zr was treated as orthorhombic."]}}, {"method": "PET-OMat, quasi-harmonic to first order, on a structure that the potential relaxed and DFT didn't, at 300 K", "program": "the learned potential PET-OMat", "relaxed_again_from": "r²SCAN", "calculation": "quasi-harmonic phonons in a learned potential", "values": {"linear thermal expansion along c": 6.79, "linear thermal expansion in the basal plane": 5.4}, "minus_measured": {"linear thermal expansion along c": 0.79, "linear thermal expansion in the basal plane": 0.2}, "vCPU_hours": 0.062, "longest_run": "The learned potential PET-OMat, relaxation, and quasi-harmonic phonons in supercells (3-atom unit cell): 46 s on 4 vCPUs (AMD EPYC)", "notes_on_the_results": {"notes": ["The axes are those of its cell in P6/mmm, with a = 3.14 and c = 3.49 Å. The values along them are very unsure: the length of our pulls alone can part two equivalent directions by 10 × 10⁻⁶/K, as it did when hcp Zr was treated as orthorhombic. It leaves out electrons, spins, defects, melting and other changes of phase, and any anharmonicity beyond the modes' shift with strain."]}}], "GGAs": [{"method": "PBEsol, quasi-harmonic to first order, at 300 K, on the crystal relaxed again in that", "program": "The DFT code; the learned potential PET-OMAD; the learned potential PET-MAD; the learned potential PET-OMat", "relaxed_again_from": "r²SCAN", "calculation": "quasi-harmonic phonons", "notes": ["Learned potentials only chose its wavevectors and screened its stability."], "values": {"linear thermal expansion along c": 6.21, "linear thermal expansion in the basal plane": 4.26}, "minus_measured": {"linear thermal expansion along c": 0.21, "linear thermal expansion in the basal plane": -0.94}, "vCPU_hours": 3.7, "longest_run": "PBEsol single point (12 atoms, 245 k-points): 56 s on 4 vCPUs (Intel Xeon)"}], "meta-GGAs": [{"method": "r²SCAN, quasi-harmonic to first order, at 300 K", "program": "The DFT code; the learned potential PET-OMAD; the learned potential PET-MAD; the learned potential PET-OMat", "structure_from": "r²SCAN", "calculation": "quasi-harmonic phonons", "notes": ["Learned potentials only chose its wavevectors and screened its stability."], "values": {"linear thermal expansion along c": 6.27, "linear thermal expansion in the basal plane": 4.42}, "minus_measured": {"linear thermal expansion along c": 0.27, "linear thermal expansion in the basal plane": -0.78}, "vCPU_hours": 7.6, "longest_run": "r²SCAN single point (12 atoms, 252 k-points): 30 s on 16 vCPUs (Intel Xeon)"}]}}